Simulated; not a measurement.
{"formula": "TiNiSn", "space_group": "F-43m", "property": "thermal expansion", "units": {"linear thermal expansion": "10⁻⁶/K"}, "notes": ["The starting structure is a calculated one from the Materials Project, with 3 atoms in the primitive cell.", "A method without structure_from relaxed the crystal itself. Its time sums all of its runs on this crystal, with any search of magnetic orders. A method with structure_from starts from that ground state, whose runs its time leaves out, and so does one with relaxed_again_from, which then relaxes the crystal by its own method. Runs on elements and free atoms, which many crystals share, are mostly left out too. Machines differ, so like runs' times can differ severalfold. K-points are counted before symmetry."], "notes_on_several_methods": [{"methods": "all", "note": "This first-order formula was chosen here over the full quasi-harmonic one because it matched measured expansions better, and this crystal may have been among those compared."}], "measured": [{"quantity": "linear thermal expansion", "value": 10.3, "conditions": "roughly, at room temperature, by x-ray diffraction, on an arc-melted sample, with other phases probably present", "source": "Hermet et al., arXiv:1504.01606, 2015"}], "calculated": {"learned potentials": [{"method": "PET-MAD, quasi-harmonic to first order, on a structure that the potential relaxed and DFT didn't, at 300 K", "program": "the learned potential PET-MAD", "relaxed_again_from": "r²SCAN", "calculation": "quasi-harmonic phonons in a learned potential", "values": {"linear thermal expansion": 8.56}, "minus_measured": {"linear thermal expansion": -1.74}, "vCPU_hours": 0.044, "longest_run": "The learned potential PET-MAD, relaxation, and quasi-harmonic phonons in supercells (3-atom unit cell): 31 s on 4 vCPUs (AMD EPYC)"}, {"method": "PET-OMAD, quasi-harmonic to first order, on a structure that the potential relaxed and DFT didn't, at 300 K", "program": "the learned potential PET-OMAD", "relaxed_again_from": "r²SCAN", "calculation": "quasi-harmonic phonons in a learned potential", "values": {"linear thermal expansion": 9.44}, "minus_measured": {"linear thermal expansion": -0.86}, "vCPU_hours": 0.04, "longest_run": "The learned potential PET-OMAD, relaxation, and quasi-harmonic phonons in supercells (3-atom unit cell): 27 s on 4 vCPUs (AMD EPYC)"}, {"method": "PET-OMat, quasi-harmonic to first order, on a structure that the potential relaxed and DFT didn't, at 300 K", "program": "the learned potential PET-OMat", "relaxed_again_from": "r²SCAN", "calculation": "quasi-harmonic phonons in a learned potential", "values": {"linear thermal expansion": 9.16}, "minus_measured": {"linear thermal expansion": -1.14}, "vCPU_hours": 0.041, "longest_run": "The learned potential PET-OMat, relaxation, and quasi-harmonic phonons in supercells (3-atom unit cell): 28 s on 4 vCPUs (AMD EPYC)"}], "GGAs": [{"method": "PBEsol, quasi-harmonic to first order, at 300 K, on the crystal relaxed again in that", "program": "The DFT code; the learned potential PET-OMAD; the learned potential PET-MAD; the learned potential PET-OMat", "relaxed_again_from": "r²SCAN", "calculation": "quasi-harmonic phonons", "notes": ["Learned potentials only chose its wavevectors and screened its stability."], "values": {"linear thermal expansion": 8.57}, "minus_measured": {"linear thermal expansion": -1.73}, "vCPU_hours": 1.6, "longest_run": "PBEsol single point (12 atoms, 280 k-points): 25 s on 16 vCPUs (AMD EPYC)"}], "meta-GGAs": [{"method": "r²SCAN, quasi-harmonic to first order, at 300 K", "program": "The DFT code; the learned potential PET-OMAD; the learned potential PET-MAD; the learned potential PET-OMat", "structure_from": "r²SCAN", "calculation": "quasi-harmonic phonons", "notes": ["Learned potentials only chose its wavevectors and screened its stability."], "values": {"linear thermal expansion": 8.55}, "minus_measured": {"linear thermal expansion": -1.75}, "vCPU_hours": 3.3, "longest_run": "r²SCAN single point (12 atoms, 280 k-points): 53 s on 16 vCPUs (AMD EPYC)"}]}}